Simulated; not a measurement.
{"formula": "CoSb3", "space_group": "Im-3", "property": "formation and cohesive energy", "units": {"formation energy": "eV per atom", "cohesive energy": "eV per atom"}, "notes": ["A measured enthalpy of formation is usually for about 298 K, and from the elements in their standard states. It includes zero-point motion and the heat that the compound and its elements take up from 0 K, which a calculated formation energy leaves out.", "The measured volume is a single paper's, mostly at room temperature, and other papers' can differ from it by 1 or 2%.", "The starting structure is a measured one from the Crystallography Open Database, with 16 atoms in the primitive cell.", "A method without structure_from relaxed the crystal itself. Its time sums all of its runs on this crystal, with any search of magnetic orders. A method with structure_from starts from that ground state, whose runs its time leaves out, and so does one with relaxed_again_from, which then relaxes the crystal by its own method. Runs on elements and free atoms, which many crystals share, are mostly left out too. Machines differ, so like runs' times can differ severalfold. K-points are counted before symmetry."], "measured": [{"quantity": "enthalpy of formation", "value": -0.17, "conditions": "at 298 K, taken here to be of the form with space group Im-3", "source": "quoted by Stevanović et al., Physical Review B, 2012"}, {"quantity": "cohesive energy", "value": 3.32, "conditions": "as an enthalpy, which we made from the first enthalpy of formation above and the elements' measured enthalpies of atomisation at 298 K", "source": "for the elements, McBride et al., NASA Glenn Coefficients for Calculating Thermodynamic Properties of Individual Species, 2002; Li, A Compendium of Geochemistry, 2000, Table I-2, mostly from the NBS tables of 1982", "remark": "Vibrations, and the free atoms' spin–orbit coupling, usually put such a value below the cohesive energy that is calculated without them, most of all with light or with heavy elements."}], "calculated": {"the local density approximation": [{"method": "LDA", "program": "our DFT code", "notes": ["Its PAW files were made for PBE, and in tests two programs' LDA formation energies typically differed by 0.01 eV per atom, and by 0.02 in oxides."], "values": {"formation energy": -0.246}, "minus_measured": {"formation energy": -0.076}, "volume_above_measured_percent": -3.9, "vCPU_hours": 0.21, "longest_run": "Our DFT code, LDA single point with band energies (16 atoms, 4×4×4 k-mesh, bands at 38 k-points): 47 s on 4 vCPUs (AMD EPYC)"}], "GGAs": [{"method": "AM05", "program": "VASP 6.6.1", "values": {"formation energy": -0.223}, "minus_measured": {"formation energy": -0.053}, "volume_above_measured_percent": -2.0}, {"method": "BLYP", "program": "our DFT code", "values": {"formation energy": -0.049}, "minus_measured": {"formation energy": 0.121}, "volume_above_measured_percent": 10.1, "vCPU_hours": 0.38, "longest_run": "Our DFT code, BLYP single point with band energies (16 atoms, 5×5×5 k-mesh, bands at 35 k-points): 54 s on 4 vCPUs (AMD EPYC)"}, {"method": "PBE", "program": "our DFT code", "values": {"formation energy": -0.175}, "minus_measured": {"formation energy": -0.005}, "volume_above_measured_percent": 2.7, "vCPU_hours": 0.16, "longest_run": "Our DFT code, PBE single point with band energies (16 atoms, 4×4×4 k-mesh, bands at 38 k-points): 43 s on 4 vCPUs (Intel Xeon)"}, {"method": "PBE", "program": "VASP 6.6.1", "values": {"formation energy": -0.169}, "minus_measured": {"formation energy": 0.001}, "volume_above_measured_percent": 2.8}, {"method": "PBEsol", "program": "our DFT code", "values": {"formation energy": -0.223}, "minus_measured": {"formation energy": -0.053}, "volume_above_measured_percent": -1.7, "vCPU_hours": 0.22, "longest_run": "Our DFT code, PBEsol single point with band energies (16 atoms, 4×4×4 k-mesh, bands at 38 k-points): 48 s on 4 vCPUs (AMD EPYC)"}, {"method": "PBEsol", "program": "VASP 6.6.1", "values": {"formation energy": -0.221}, "minus_measured": {"formation energy": -0.051}, "volume_above_measured_percent": -1.6}, {"method": "revPBE", "program": "our DFT code", "values": {"formation energy": -0.157}, "minus_measured": {"formation energy": 0.013}, "volume_above_measured_percent": 4.4, "vCPU_hours": 0.23, "longest_run": "Our DFT code, revPBE relaxation (16 atoms, 4×4×4 k-mesh, 6 steps): 48 s on 4 vCPUs (Intel Xeon)"}, {"method": "RPBE", "program": "our DFT code", "values": {"formation energy": -0.152}, "minus_measured": {"formation energy": 0.018}, "volume_above_measured_percent": 5.1, "vCPU_hours": 0.23, "longest_run": "Our DFT code, RPBE single point with band energies (16 atoms, 4×4×4 k-mesh, bands at 38 k-points): 52 s on 4 vCPUs (AMD EPYC)"}], "GGAs with dispersion forces": [{"method": "BEEF-vdW", "program": "VASP 6.6.1", "values": {"formation energy": -0.107}, "minus_measured": {"formation energy": 0.063}, "volume_above_measured_percent": 5.1}, {"method": "optB86b-vdW", "program": "VASP 6.6.1", "values": {"formation energy": -0.173}, "minus_measured": {"formation energy": -0.003}, "volume_above_measured_percent": 0.9}, {"method": "optB88-vdW", "program": "VASP 6.6.1", "values": {"formation energy": -0.149}, "minus_measured": {"formation energy": 0.021}, "volume_above_measured_percent": 3.4}, {"method": "PBE+D3", "program": "our DFT code", "values": {"formation energy": -0.209}, "minus_measured": {"formation energy": -0.039}, "volume_above_measured_percent": -1.1, "vCPU_hours": 0.15, "longest_run": "Our DFT code, PBE+D3 single point with band energies (16 atoms, 4×4×4 k-mesh, bands at 38 k-points): 42 s on 4 vCPUs (Intel Xeon)"}, {"method": "rev-vdW-DF2", "program": "VASP 6.6.1", "values": {"formation energy": -0.169}, "minus_measured": {"formation energy": 0.001}, "volume_above_measured_percent": 1.5}, {"method": "revPBE+D3", "program": "our DFT code", "values": {"formation energy": -0.212}, "minus_measured": {"formation energy": -0.042}, "volume_above_measured_percent": -2.8, "vCPU_hours": 0.24, "longest_run": "Our DFT code, revPBE+D3 relaxation (16 atoms, 4×4×4 k-mesh, 6 steps): 51 s on 4 vCPUs (AMD EPYC)"}, {"method": "rVV10", "program": "VASP 6.6.1", "values": {"formation energy": -0.105}, "minus_measured": {"formation energy": 0.065}, "volume_above_measured_percent": 6.3}, {"method": "vdW-DF-cx", "program": "VASP 6.6.1", "values": {"formation energy": -0.19}, "minus_measured": {"formation energy": -0.02}, "volume_above_measured_percent": -0.6}, {"method": "vdW-DF2", "program": "VASP 6.6.1", "values": {"formation energy": -0.011}, "minus_measured": {"formation energy": 0.159}, "volume_above_measured_percent": 15.0}, {"method": "vdW-DF3-opt2", "program": "VASP 6.6.1", "values": {"formation energy": -0.173}, "minus_measured": {"formation energy": -0.003}, "volume_above_measured_percent": 1.1}], "meta-GGAs": [{"method": "LAK", "program": "VASP 6.6.1", "values": {"formation energy": 0.005}, "minus_measured": {"formation energy": 0.175}, "volume_above_measured_percent": 7.3}, {"method": "MS2", "program": "VASP 6.6.1", "values": {"formation energy": -0.22}, "minus_measured": {"formation energy": -0.05}, "volume_above_measured_percent": -1.5, "notes_on_the_results": {"notes": ["Its formation energy is from ferromagnetic fcc Co (space group Fm-3m, not its usual form) and rhombohedral Sb (space group R-3m)."]}}, {"method": "OFR2", "program": "VASP 6.6.1", "notes": ["In our tests this functional took one or more elements, which it isn't run on, to energies that seem too low by over 0.1 eV per atom. A compound could do the same."], "values": {"formation energy": -0.213}, "minus_measured": {"formation energy": -0.043}, "volume_above_measured_percent": -1.2}, {"method": "revTPSS", "program": "VASP 6.6.1", "notes": ["In our tests this functional took one or more elements, which it isn't run on, to energies that seem too low by over 0.1 eV per atom. A compound could do the same."], "values": {"formation energy": -0.204}, "minus_measured": {"formation energy": -0.034}, "volume_above_measured_percent": -1.6}, {"method": "r²SCAN", "program": "our DFT code", "values": {"formation energy": -0.142, "cohesive energy": 3.23}, "minus_measured": {"formation energy": 0.028, "cohesive energy": -0.09}, "volume_above_measured_percent": 0.7, "vCPU_hours": 0.28, "longest_run": "Our DFT code, r²SCAN single point with band energies (16 atoms, 4×4×4 k-mesh, bands at 16 k-points): 34 s on 4 vCPUs (AMD EPYC)"}, {"method": "r²SCAN", "program": "VASP 6.6.1", "values": {"formation energy": -0.138, "cohesive energy": 3.21}, "minus_measured": {"formation energy": 0.032, "cohesive energy": -0.11}, "volume_above_measured_percent": 0.9}, {"method": "r²SCAN", "program": "ABINIT 10.8.3", "values": {"formation energy": -0.143}, "minus_measured": {"formation energy": 0.027}, "volume_above_measured_percent": 0.8}, {"method": "r²SCAN+D3", "program": "our DFT code", "values": {"formation energy": -0.161}, "minus_measured": {"formation energy": 0.009}, "volume_above_measured_percent": -1.1, "vCPU_hours": 0.4, "longest_run": "Our DFT code, r²SCAN+D3 relaxation (16 atoms, 4×4×4 k-mesh, 5 steps): 52 s on 16 vCPUs (Intel Xeon)"}, {"method": "r²SCAN+D4", "program": "our DFT code", "values": {"formation energy": -0.154}, "minus_measured": {"formation energy": 0.016}, "volume_above_measured_percent": -0.5, "vCPU_hours": 0.42, "longest_run": "Our DFT code, r²SCAN+D4 relaxation (16 atoms, 4×4×4 k-mesh, 5 steps): 55 s on 16 vCPUs (Intel Xeon)"}, {"method": "r²SCAN+rVV10", "program": "our DFT code", "values": {"formation energy": -0.152, "cohesive energy": 3.5}, "minus_measured": {"formation energy": 0.018, "cohesive energy": 0.18}, "volume_above_measured_percent": -0.5, "vCPU_hours": 0.35, "longest_run": "Our DFT code, r²SCAN+rVV10 single point (16 atoms, 3×3×3 k-mesh, spin-polarised): 44 s on 4 vCPUs (Intel Xeon)", "notes_on_the_results": {"notes": ["Its formation energy is from ferromagnetic fcc Co (space group Fm-3m, lower in r²SCAN+rVV10 than its usual form) and rhombohedral Sb (space group R-3m)."]}}, {"method": "r²SCAN-L", "program": "VASP 6.6.1", "notes": ["In our tests this functional took one or more elements, which it isn't run on, to energies that seem too low by over 0.1 eV per atom. A compound could do the same."], "values": {"formation energy": -0.146}, "minus_measured": {"formation energy": 0.024}, "volume_above_measured_percent": 2.5, "notes_on_the_results": {"notes": ["Its formation energy is from ferromagnetic fcc Co (space group Fm-3m, not its usual form) and rhombohedral Sb (space group R-3m)."]}}, {"method": "r²SCAN+rVV10, corrected for spin–orbit coupling", "program": "our DFT code", "structure_from": "r²SCAN+rVV10", "spin_orbit_shift_from": {"formation energy": "r²SCAN+rVV10+SOC in our DFT code"}, "values": {"formation energy": -0.148}, "minus_measured": {"formation energy": 0.022}, "vCPU_hours": 0.5, "longest_run": "Our DFT code, r²SCAN+rVV10+SOC single point with band energies (16 atoms, 32 k-points, bands at 8 k-points): 1.9 min on 16 vCPUs (Intel Xeon)", "notes_on_the_results": {"notes": ["Its formation energy is from ferromagnetic fcc Co (space group Fm-3m, lower in r²SCAN+rVV10 than its usual form) and rhombohedral Sb (space group R-3m)."]}}, {"method": "r²SCAN, corrected for spin–orbit coupling", "program": "our DFT code", "structure_from": "r²SCAN", "spin_orbit_shift_from": {"formation energy": "r²SCAN+SOC in our DFT code"}, "values": {"formation energy": -0.138}, "minus_measured": {"formation energy": 0.032}, "vCPU_hours": 0.48, "longest_run": "Our DFT code, r²SCAN+SOC single point with band energies (16 atoms, 32 k-points, bands at 8 k-points): 1.8 min on 16 vCPUs (Intel Xeon)"}], "hybrid functionals": [{"method": "HSE06", "program": "our DFT code", "values": {"formation energy": -0.125}, "minus_measured": {"formation energy": 0.045}, "volume_above_measured_percent": -1.0, "vCPU_hours": 5.2, "longest_run": "Our DFT code, HSE06 relaxation (16 atoms, 3×3×3 k-mesh, 6 steps): 6.5 min on 16 vCPUs (AMD EPYC)"}, {"method": "HSE06+D3", "program": "our DFT code", "values": {"formation energy": -0.182}, "minus_measured": {"formation energy": -0.012}, "volume_above_measured_percent": -5.6, "vCPU_hours": 3.5, "longest_run": "Our DFT code, HSE06+D3 relaxation (16 atoms, 3×3×3 k-mesh, 7 steps): 3.0 min on 16 vCPUs (AMD EPYC)"}, {"method": "HSEsol", "program": "our DFT code", "values": {"formation energy": -0.173}, "minus_measured": {"formation energy": -0.003}, "volume_above_measured_percent": -3.7, "vCPU_hours": 3.4, "longest_run": "Our DFT code, HSEsol relaxation (16 atoms, 3×3×3 k-mesh, 6 steps): 3.7 min on 16 vCPUs (AMD EPYC)"}, {"method": "PBE0", "program": "our DFT code", "values": {"formation energy": -0.139}, "minus_measured": {"formation energy": 0.031}, "volume_above_measured_percent": -1.0, "vCPU_hours": 4.2, "longest_run": "Our DFT code, PBE0 relaxation (16 atoms, 3×3×3 k-mesh, 5 steps): 5.7 min on 16 vCPUs (AMD EPYC)"}, {"method": "r²SCAN0", "program": "our DFT code", "values": {"formation energy": -0.067}, "minus_measured": {"formation energy": 0.103}, "volume_above_measured_percent": -1.5, "vCPU_hours": 22, "longest_run": "Our DFT code, r²SCAN0 relaxation (16 atoms, 3×3×3 k-mesh, spin-polarised, 6 steps): 22 min on 16 vCPUs (AMD EPYC)", "notes_on_the_results": {"notes": ["Its formation energy is from hcp Co (space group P6_3/mmc, antiferromagnetic in the lowest state that our search found in r²SCAN0, unlike the real metal) and rhombohedral Sb (space group R-3m)."]}}, {"method": "r²SCANh", "program": "our DFT code", "values": {"formation energy": -0.114}, "minus_measured": {"formation energy": 0.056}, "volume_above_measured_percent": -0.4, "vCPU_hours": 3.8, "longest_run": "Our DFT code, r²SCANh relaxation (16 atoms, 3×3×3 k-mesh, 5 steps): 5.4 min on 16 vCPUs (AMD EPYC)"}, {"method": "HSE06, corrected for spin–orbit coupling", "program": "our DFT code", "structure_from": "HSE06", "spin_orbit_shift_from": {"formation energy": "r²SCAN+SOC in our DFT code"}, "values": {"formation energy": -0.121}, "minus_measured": {"formation energy": 0.049}, "vCPU_hours": 2.8, "longest_run": "Our DFT code, HSE06+SOC single point with band energies (16 atoms, 3×3×3 k-mesh, bands at 1 k-point): 9.6 min on 16 vCPUs (Intel Xeon)"}]}, "without_a_value": [{"methods": ["B3LYP in our DFT code"], "why": "It ran, and gave no value of this that we count. Its report says: Elemental Sb couldn't be calculated in B3LYP, so there is no formation energy."}, {"methods": ["PBE+U in our DFT code"], "why": "It ran, and gave no value of this that we count."}, {"methods": ["SCAN in VASP"], "why": "Our set-up doesn't run it."}], "notes_on_the_results": {"notes_on_several_methods": [{"methods": ["r²SCAN", "r²SCAN, corrected for spin–orbit coupling"], "note": "Its formation energy is from ferromagnetic fcc Co (space group Fm-3m, lower in r²SCAN than its usual form) and rhombohedral Sb (space group R-3m)."}]}}